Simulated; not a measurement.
{"formula": "BaSO4", "space_group": "Pnma", "property": "heat capacity and entropy", "units": {"heat capacity": "J/(K·mol of atoms)", "standard entropy": "J/(K·mol of atoms)"}, "notes": ["A measured heat capacity is at constant pressure, and so tends to lie above one at constant volume. It also includes any share of the spins and of the conduction electrons.", "A measured entropy includes any share of the spins and of the conduction electrons, and what expansion adds, which a value at a fixed volume leaves out.", "The starting structure is a measured one from the Crystallography Open Database, with 24 atoms in the primitive cell.", "A method without structure_from relaxed the crystal itself. Its time sums all of its runs on this crystal, with any search of magnetic orders. A method with structure_from starts from that ground state, whose runs its time leaves out, and so does one with relaxed_again_from, which then relaxes the crystal by its own method. Runs on elements and free atoms, which many crystals share, are mostly left out too. Machines differ, so like runs' times can differ severalfold. K-points are counted before symmetry."], "measured": [{"quantity": "heat capacity", "value": 16.97, "conditions": "at 298 K, from a thermochemical table", "source": "quoted by the CRC Handbook of Chemistry and Physics, 2000"}, {"quantity": "standard entropy", "value": 22.03, "conditions": "at 298 K", "source": "assessed by Robie and Hemingway, U.S. Geological Survey Bulletin 2131, 1995"}], "calculated": {"learned potentials": [{"method": "PET-MAD, quasi-harmonic to first order, at constant pressure, on a structure that the potential relaxed and DFT didn't, at 300 K", "program": "the learned potential PET-MAD", "relaxed_again_from": "r²SCAN", "calculation": "quasi-harmonic phonons in a learned potential", "values": {"heat capacity": 17.9}, "minus_measured": {"heat capacity": 0.9}, "vCPU_hours": 0.55, "longest_run": "The learned potential PET-MAD, relaxation, and quasi-harmonic phonons in supercells (24-atom unit cell): 8.0 min on 4 vCPUs (Intel Xeon)"}, {"method": "PET-OMAD, quasi-harmonic to first order, at constant pressure, on a structure that the potential relaxed and DFT didn't, at 300 K", "program": "the learned potential PET-OMAD", "relaxed_again_from": "r²SCAN", "calculation": "quasi-harmonic phonons in a learned potential", "values": {"heat capacity": 17.8}, "minus_measured": {"heat capacity": 0.8}, "vCPU_hours": 0.39, "longest_run": "The learned potential PET-OMAD, relaxation, and quasi-harmonic phonons in supercells (24-atom unit cell): 5.8 min on 4 vCPUs (Intel Xeon)"}, {"method": "PET-OMat, quasi-harmonic to first order, at constant pressure, on a structure that the potential relaxed and DFT didn't, at 300 K", "program": "the learned potential PET-OMat", "relaxed_again_from": "r²SCAN", "calculation": "quasi-harmonic phonons in a learned potential", "values": {"heat capacity": 18.2}, "minus_measured": {"heat capacity": 1.2}, "vCPU_hours": 0.4, "longest_run": "The learned potential PET-OMat, relaxation, and quasi-harmonic phonons in supercells (24-atom unit cell): 5.8 min on 4 vCPUs (Intel Xeon)"}], "GGAs": [{"method": "PBEsol, quasi-harmonic to first order, at constant pressure, with the electrons' part, if any, at 300 K, on the crystal relaxed again in that", "program": "The DFT code; the learned potential PET-OMAD; the learned potential PET-MAD; the learned potential PET-OMat", "relaxed_again_from": "r²SCAN", "calculation": "quasi-harmonic phonons", "notes": ["Learned potentials only chose its wavevectors and screened its stability."], "values": {"heat capacity": 17.9}, "minus_measured": {"heat capacity": 0.9}, "vCPU_hours": 1.9, "longest_run": "PBEsol relaxation (24 atoms, 36 k-points, 9 steps): 46 s on 4 vCPUs (AMD EPYC)"}], "meta-GGAs": [{"method": "r²SCAN, quasi-harmonic to first order, at constant pressure, with the electrons' part, if any, at 300 K", "program": "The DFT code; the learned potential PET-OMAD; the learned potential PET-MAD; the learned potential PET-OMat", "structure_from": "r²SCAN", "calculation": "quasi-harmonic phonons", "notes": ["Learned potentials only chose its wavevectors and screened its stability."], "values": {"heat capacity": 17.5}, "minus_measured": {"heat capacity": 0.5}, "vCPU_hours": 3.9, "longest_run": "r²SCAN single point (24 atoms, 72 k-points): 42 s on 4 vCPUs (Intel Xeon)"}]}}